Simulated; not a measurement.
{"formula": "CuCd(SeO3)2", "space_group": "P2_1/c", "property": "cell", "units": {"volume": "Å³ per atom", "a": "Å", "b": "Å", "c": "Å", "β": "degrees"}, "notes": ["The measured volume is a single paper's, mostly at room temperature, and other papers' can differ from it by 1 or 2%.", "A calculated cell leaves out zero-point and thermal expansion, unless its method names them.", "The starting structure is a measured one from the Crystallography Open Database, with 40 atoms in the primitive cell.", "The ground states with a U are in r²SCAN+U (U = 3 eV on Cu).", "Each ground state has the lowest of a few collinear magnetic orders, which needn't be the real crystal's.", "The measured cell has been carried to the calculated one's setting, which needn't be its paper's.", "A method without structure_from relaxed the crystal itself. Its time sums all of its runs on this crystal, with any search of magnetic orders. A method with structure_from starts from that ground state, whose runs its time leaves out, and so does one with relaxed_again_from, which then relaxes the crystal by its own method. Runs on elements and free atoms, which many crystals share, are mostly left out too. Machines differ, so like runs' times can differ severalfold. K-points are counted before symmetry."], "measured": [{"quantity": "volume", "value": 14.13, "conditions": "at an unlisted temperature", "source": "Cao et al., Dalton Transactions, 2015; COD 7035127"}, {"quantity": "a", "value": 7.515, "conditions": "at an unlisted temperature", "source": "Cao et al., Dalton Transactions, 2015; COD 7035127"}, {"quantity": "b", "value": 10.394, "conditions": "at an unlisted temperature", "source": "Cao et al., Dalton Transactions, 2015; COD 7035127"}, {"quantity": "c", "value": 7.257, "conditions": "at an unlisted temperature", "source": "Cao et al., Dalton Transactions, 2015; COD 7035127"}, {"quantity": "β", "value": 94.4, "conditions": "at an unlisted temperature", "source": "Cao et al., Dalton Transactions, 2015; COD 7035127"}], "calculated": {"the local density approximation": [{"method": "LDA", "program": "our DFT code", "values": {"volume": 13.28, "a": 7.424, "b": 10.184, "c": 7.042, "β": 93.59}, "minus_measured": {"volume": -0.85, "a": -0.091, "b": -0.21, "c": -0.215, "β": -0.81}, "volume_above_measured_percent": -6.0, "magnetic_order": "antiferromagnetic", "vCPU_hours": 4.2, "longest_run": "Our DFT code, LDA single point with band energies (80 atoms, 42 k-points, bands at 75 k-points, spin-polarised): 6.3 min on 16 vCPUs (AMD EPYC)"}], "GGAs": [{"method": "AM05", "program": "VASP 6.6.1", "values": {"volume": 15.45, "a": 7.272, "b": 11.673, "c": 7.316, "β": 95.68}, "minus_measured": {"volume": 1.32, "a": -0.243, "b": 1.279, "c": 0.059, "β": 1.28}, "volume_above_measured_percent": 9.3, "magnetic_order": "antiferromagnetic"}, {"method": "BLYP", "program": "our DFT code", "caution": "Some of these results are doubtful; see the notes after them.", "values": {"volume": 17.52, "a": 7.372, "b": 12.613, "c": 7.586, "β": 96.52}, "minus_measured": {"volume": 3.39, "a": -0.143, "b": 2.219, "c": 0.329, "β": 2.12}, "volume_above_measured_percent": 24.0, "magnetic_order": "antiferromagnetic", "vCPU_hours": 5.9, "longest_run": "Our DFT code, BLYP relaxation (80 atoms, 16 k-points, spin-polarised, 10 steps): 3.0 min on 16 vCPUs (Intel Xeon)", "notes_on_the_results": {"notes": ["Its relaxation moved far from the starting structure, so its bonding may differ from the real crystal's."]}}, {"method": "PBE", "program": "VASP 6.6.1", "values": {"volume": 16.17, "a": 7.37, "b": 11.878, "c": 7.429, "β": 95.89}, "minus_measured": {"volume": 2.04, "a": -0.145, "b": 1.484, "c": 0.172, "β": 1.49}, "volume_above_measured_percent": 14.5, "magnetic_order": "antiferromagnetic"}, {"method": "PBE", "program": "our DFT code", "values": {"volume": 16.15, "a": 7.372, "b": 11.857, "c": 7.428, "β": 95.86}, "minus_measured": {"volume": 2.02, "a": -0.143, "b": 1.463, "c": 0.171, "β": 1.46}, "volume_above_measured_percent": 14.3, "magnetic_order": "antiferromagnetic", "vCPU_hours": 4.8, "longest_run": "Our DFT code, PBE relaxation (40 atoms, 36 k-points, spin-polarised, 10 steps): 2.2 min on 16 vCPUs (AMD EPYC)"}, {"method": "PBEsol", "program": "our DFT code", "values": {"volume": 14.15, "a": 7.483, "b": 10.547, "c": 7.188, "β": 93.72}, "minus_measured": {"volume": 0.02, "a": -0.032, "b": 0.153, "c": -0.069, "β": -0.68}, "volume_above_measured_percent": 0.2, "magnetic_order": "antiferromagnetic", "vCPU_hours": 3.6, "longest_run": "Our DFT code, PBEsol single point with band energies (80 atoms, 42 k-points, bands at 75 k-points, spin-polarised): 3.4 min on 16 vCPUs (AMD EPYC)"}, {"method": "PBEsol", "program": "VASP 6.6.1", "values": {"volume": 14.16, "a": 7.495, "b": 10.538, "c": 7.188, "β": 93.71}, "minus_measured": {"volume": 0.03, "a": -0.02, "b": 0.144, "c": -0.069, "β": -0.69}, "volume_above_measured_percent": 0.2, "magnetic_order": "antiferromagnetic"}, {"method": "revPBE", "program": "our DFT code", "caution": "Some of these results are doubtful; see the notes after them.", "values": {"volume": 17.67, "a": 7.373, "b": 12.7, "c": 7.593, "β": 96.14}, "minus_measured": {"volume": 3.54, "a": -0.142, "b": 2.306, "c": 0.336, "β": 1.74}, "volume_above_measured_percent": 25.1, "magnetic_order": "antiferromagnetic", "vCPU_hours": 4.6, "longest_run": "Our DFT code, revPBE single point with band energies (40 atoms, 60 k-points, bands at 69 k-points, spin-polarised): 1.8 min on 16 vCPUs (AMD EPYC)", "notes_on_the_results": {"notes": ["Its relaxation moved far from the starting structure, so its bonding may differ from the real crystal's."]}}, {"method": "RPBE", "program": "our DFT code", "caution": "Some of these results are doubtful; see the notes after them.", "values": {"volume": 18.0, "a": 7.399, "b": 12.808, "c": 7.64, "β": 96.12}, "minus_measured": {"volume": 3.87, "a": -0.116, "b": 2.414, "c": 0.383, "β": 1.72}, "volume_above_measured_percent": 27.4, "magnetic_order": "antiferromagnetic", "vCPU_hours": 4.9, "longest_run": "Our DFT code, RPBE single point with band energies (40 atoms, 60 k-points, bands at 70 k-points, spin-polarised): 2.2 min on 16 vCPUs (AMD EPYC)", "notes_on_the_results": {"notes": ["Its relaxation moved far from the starting structure, so its bonding may differ from the real crystal's."]}}], "GGAs with dispersion forces": [{"method": "BEEF-vdW", "program": "VASP 6.6.1", "values": {"volume": 15.96, "a": 7.547, "b": 11.412, "c": 7.443, "β": 95.18}, "minus_measured": {"volume": 1.83, "a": 0.032, "b": 1.018, "c": 0.186, "β": 0.78}, "volume_above_measured_percent": 13.0, "magnetic_order": "antiferromagnetic"}, {"method": "optB86b-vdW", "program": "VASP 6.6.1", "values": {"volume": 14.23, "a": 7.577, "b": 10.44, "c": 7.21, "β": 93.74}, "minus_measured": {"volume": 0.1, "a": 0.062, "b": 0.046, "c": -0.047, "β": -0.66}, "volume_above_measured_percent": 0.7, "magnetic_order": "antiferromagnetic, undecided"}, {"method": "optB88-vdW", "program": "VASP 6.6.1", "values": {"volume": 14.4, "a": 7.618, "b": 10.468, "c": 7.239, "β": 93.78}, "minus_measured": {"volume": 0.27, "a": 0.103, "b": 0.074, "c": -0.018, "β": -0.62}, "volume_above_measured_percent": 1.9, "magnetic_order": "antiferromagnetic, undecided"}, {"method": "PBE+D3", "program": "our DFT code", "values": {"volume": 14.38, "a": 7.577, "b": 10.517, "c": 7.237, "β": 93.96}, "minus_measured": {"volume": 0.25, "a": 0.062, "b": 0.123, "c": -0.02, "β": -0.44}, "volume_above_measured_percent": 1.8, "magnetic_order": "antiferromagnetic", "vCPU_hours": 3.4, "longest_run": "Our DFT code, PBE+D3 single point with band energies (80 atoms, 36 k-points, bands at 74 k-points, spin-polarised): 3.4 min on 16 vCPUs (AMD EPYC)"}, {"method": "rev-vdW-DF2", "program": "VASP 6.6.1", "values": {"volume": 14.31, "a": 7.585, "b": 10.476, "c": 7.219, "β": 93.77}, "minus_measured": {"volume": 0.18, "a": 0.07, "b": 0.082, "c": -0.038, "β": -0.63}, "volume_above_measured_percent": 1.3, "magnetic_order": "antiferromagnetic, undecided"}, {"method": "revPBE+D3", "program": "our DFT code", "values": {"volume": 14.32, "a": 7.597, "b": 10.45, "c": 7.234, "β": 94.06}, "minus_measured": {"volume": 0.19, "a": 0.082, "b": 0.056, "c": -0.023, "β": -0.34}, "volume_above_measured_percent": 1.4, "magnetic_order": "antiferromagnetic", "vCPU_hours": 5.4, "longest_run": "Our DFT code, revPBE+D3 single point with band energies (80 atoms, 36 k-points, bands at 74 k-points, spin-polarised): 8.7 min on 16 vCPUs (Intel Xeon)"}, {"method": "rVV10", "program": "VASP 6.6.1", "values": {"volume": 14.62, "a": 7.681, "b": 10.488, "c": 7.276, "β": 93.73}, "minus_measured": {"volume": 0.49, "a": 0.166, "b": 0.094, "c": 0.019, "β": -0.67}, "volume_above_measured_percent": 3.5, "magnetic_order": "antiferromagnetic, undecided"}, {"method": "vdW-DF-cx", "program": "VASP 6.6.1", "values": {"volume": 14.05, "a": 7.54, "b": 10.417, "c": 7.17, "β": 93.59}, "minus_measured": {"volume": -0.08, "a": 0.025, "b": 0.023, "c": -0.087, "β": -0.81}, "volume_above_measured_percent": -0.6, "magnetic_order": "antiferromagnetic, undecided"}, {"method": "vdW-DF2", "program": "VASP 6.6.1", "values": {"volume": 15.7, "a": 7.798, "b": 10.841, "c": 7.449, "β": 94.11}, "minus_measured": {"volume": 1.57, "a": 0.283, "b": 0.447, "c": 0.192, "β": -0.29}, "volume_above_measured_percent": 11.1, "magnetic_order": "antiferromagnetic, undecided"}, {"method": "vdW-DF3-opt2", "program": "VASP 6.6.1", "values": {"volume": 14.15, "a": 7.568, "b": 10.421, "c": 7.192, "β": 93.73}, "minus_measured": {"volume": 0.02, "a": 0.053, "b": 0.027, "c": -0.065, "β": -0.67}, "volume_above_measured_percent": 0.2, "magnetic_order": "antiferromagnetic, undecided"}], "meta-GGAs": [{"method": "LAK", "program": "VASP 6.6.1", "values": {"volume": 14.73, "a": 7.597, "b": 10.525, "c": 7.387, "β": 93.79}, "minus_measured": {"volume": 0.6, "a": 0.082, "b": 0.131, "c": 0.13, "β": -0.61}, "volume_above_measured_percent": 4.3, "magnetic_order": "ferromagnetic, undecided"}, {"method": "MS2", "program": "VASP 6.6.1", "values": {"volume": 14.39, "a": 7.486, "b": 10.598, "c": 7.272, "β": 93.87}, "minus_measured": {"volume": 0.26, "a": -0.029, "b": 0.204, "c": 0.015, "β": -0.53}, "volume_above_measured_percent": 1.8, "magnetic_order": "antiferromagnetic, undecided"}, {"method": "revTPSS", "program": "VASP 6.6.1", "values": {"volume": 14.48, "a": 7.524, "b": 10.617, "c": 7.268, "β": 93.67}, "minus_measured": {"volume": 0.35, "a": 0.009, "b": 0.223, "c": 0.011, "β": -0.73}, "volume_above_measured_percent": 2.5, "magnetic_order": "antiferromagnetic"}, {"method": "r²SCAN", "program": "our DFT code", "values": {"volume": 14.3, "a": 7.495, "b": 10.497, "c": 7.285, "β": 93.77}, "minus_measured": {"volume": 0.17, "a": -0.02, "b": 0.103, "c": 0.028, "β": -0.63}, "volume_above_measured_percent": 1.2, "magnetic_order": "antiferromagnetic", "vCPU_hours": 4.1, "longest_run": "Our DFT code, r²SCAN single point with band energies (80 atoms, 42 k-points, bands at 35 k-points, spin-polarised): 4.2 min on 16 vCPUs (Intel Xeon)"}, {"method": "r²SCAN", "program": "VASP 6.6.1", "values": {"volume": 14.31, "a": 7.493, "b": 10.506, "c": 7.286, "β": 93.81}, "minus_measured": {"volume": 0.18, "a": -0.022, "b": 0.112, "c": 0.029, "β": -0.59}, "volume_above_measured_percent": 1.3, "magnetic_order": "antiferromagnetic, undecided"}, {"method": "r²SCAN+D3", "program": "our DFT code", "values": {"volume": 13.95, "a": 7.483, "b": 10.328, "c": 7.235, "β": 93.61}, "minus_measured": {"volume": -0.18, "a": -0.032, "b": -0.066, "c": -0.022, "β": -0.79}, "volume_above_measured_percent": -1.3, "magnetic_order": "antiferromagnetic", "vCPU_hours": 5.5, "longest_run": "Our DFT code, r²SCAN+D3 single point with band energies (80 atoms, 42 k-points, bands at 5 k-points, spin-polarised): 4.4 min on 16 vCPUs (Intel Xeon)"}, {"method": "r²SCAN+D4", "program": "our DFT code", "values": {"volume": 13.98, "a": 7.483, "b": 10.348, "c": 7.238, "β": 93.66}, "minus_measured": {"volume": -0.15, "a": -0.032, "b": -0.046, "c": -0.019, "β": -0.74}, "volume_above_measured_percent": -1.0, "magnetic_order": "antiferromagnetic", "vCPU_hours": 3.5, "longest_run": "Our DFT code, r²SCAN+D4 single point with band energies (80 atoms, 42 k-points, bands at 5 k-points, spin-polarised): 2.2 min on 16 vCPUs (Intel Xeon)"}, {"method": "r²SCAN+rVV10", "program": "our DFT code", "values": {"volume": 13.87, "a": 7.48, "b": 10.288, "c": 7.225, "β": 93.55}, "minus_measured": {"volume": -0.26, "a": -0.035, "b": -0.106, "c": -0.032, "β": -0.85}, "volume_above_measured_percent": -1.8, "magnetic_order": "antiferromagnetic", "vCPU_hours": 3.9, "longest_run": "Our DFT code, r²SCAN+rVV10 single point with band energies (80 atoms, 42 k-points, bands at 36 k-points, spin-polarised): 2.4 min on 16 vCPUs (AMD EPYC)"}, {"method": "SCAN", "program": "VASP 6.6.1", "values": {"volume": 14.18, "a": 7.496, "b": 10.44, "c": 7.261, "β": 93.71}, "minus_measured": {"volume": 0.05, "a": -0.019, "b": 0.046, "c": 0.004, "β": -0.69}, "volume_above_measured_percent": 0.3, "magnetic_order": "antiferromagnetic, undecided"}], "functionals with a Hubbard U": [{"method": "r²SCAN+U", "program": "our DFT code", "values": {"volume": 14.28, "a": 7.512, "b": 10.457, "c": 7.289, "β": 93.83}, "minus_measured": {"volume": 0.15, "a": -0.003, "b": 0.063, "c": 0.032, "β": -0.57}, "volume_above_measured_percent": 1.1, "magnetic_order": "ferromagnetic, undecided", "vCPU_hours": 5.3, "longest_run": "Our DFT code, r²SCAN+U single point (40 atoms, 84 k-points, spin-polarised): 4.5 min on 16 vCPUs (Intel Xeon)"}], "hybrid functionals": [{"method": "B3LYP", "program": "our DFT code", "values": {"volume": 16.29, "a": 7.357, "b": 11.907, "c": 7.481, "β": 96.29}, "minus_measured": {"volume": 2.16, "a": -0.158, "b": 1.513, "c": 0.224, "β": 1.89}, "volume_above_measured_percent": 15.3, "magnetic_order": "antiferromagnetic, undecided", "vCPU_hours": 21, "longest_run": "Our DFT code, B3LYP single point (80 atoms, 2 k-points, spin-polarised): 11 min on 32 vCPUs (Intel Xeon)"}, {"method": "HSE06", "program": "our DFT code", "values": {"volume": 14.95, "a": 7.44, "b": 10.969, "c": 7.357, "β": 95.14}, "minus_measured": {"volume": 0.82, "a": -0.075, "b": 0.575, "c": 0.1, "β": 0.74}, "volume_above_measured_percent": 5.8, "magnetic_order": "antiferromagnetic, undecided", "vCPU_hours": 17, "longest_run": "Our DFT code, HSE06 single point (80 atoms, 2 k-points, spin-polarised): 11 min on 32 vCPUs (AMD EPYC)"}, {"method": "HSE06+D3", "program": "our DFT code", "values": {"volume": 13.84, "a": 7.474, "b": 10.301, "c": 7.208, "β": 94.1}, "minus_measured": {"volume": -0.29, "a": -0.041, "b": -0.093, "c": -0.049, "β": -0.3}, "volume_above_measured_percent": -2.1, "magnetic_order": "antiferromagnetic, undecided", "vCPU_hours": 18, "longest_run": "Our DFT code, HSE06+D3 single point (80 atoms, 2 k-points, spin-polarised): 12 min on 32 vCPUs (AMD EPYC)"}, {"method": "HSEsol", "program": "our DFT code", "values": {"volume": 13.93, "a": 7.427, "b": 10.432, "c": 7.209, "β": 94.13}, "minus_measured": {"volume": -0.2, "a": -0.088, "b": 0.038, "c": -0.048, "β": -0.27}, "volume_above_measured_percent": -1.4, "magnetic_order": "antiferromagnetic, undecided", "vCPU_hours": 343, "longest_run": "Our DFT code, HSEsol single point with band energies (80 atoms, 4 k-points, bands at 2 k-points, spin-polarised): 8.7 h on 32 vCPUs (Intel Xeon)"}, {"method": "PBE0", "program": "our DFT code", "values": {"volume": 14.84, "a": 7.452, "b": 10.885, "c": 7.348, "β": 94.94}, "minus_measured": {"volume": 0.71, "a": -0.063, "b": 0.491, "c": 0.091, "β": 0.54}, "volume_above_measured_percent": 5.1, "magnetic_order": "antiferromagnetic, undecided", "vCPU_hours": 20, "longest_run": "Our DFT code, PBE0 single point (80 atoms, 2 k-points, spin-polarised): 13 min on 32 vCPUs (AMD EPYC)"}, {"method": "r²SCAN0", "program": "our DFT code", "values": {"volume": 14.09, "a": 7.459, "b": 10.405, "c": 7.282, "β": 94.16}, "minus_measured": {"volume": -0.04, "a": -0.056, "b": 0.011, "c": 0.025, "β": -0.24}, "volume_above_measured_percent": -0.3, "magnetic_order": "antiferromagnetic, undecided", "vCPU_hours": 21, "longest_run": "Our DFT code, r²SCAN0 single point (80 atoms, 2 k-points, spin-polarised): 12 min on 32 vCPUs (AMD EPYC)"}, {"method": "r²SCANh", "program": "our DFT code", "values": {"volume": 14.21, "a": 7.476, "b": 10.465, "c": 7.282, "β": 93.94}, "minus_measured": {"volume": 0.08, "a": -0.039, "b": 0.071, "c": 0.025, "β": -0.46}, "volume_above_measured_percent": 0.6, "magnetic_order": "antiferromagnetic, undecided", "vCPU_hours": 25, "longest_run": "Our DFT code, r²SCANh single point (80 atoms, 2 k-points, spin-polarised): 28 min on 32 vCPUs (Intel Xeon)"}]}, "without_a_value": [{"methods": ["r²SCAN in ABINIT"]}, {"methods": ["r²SCAN-L in VASP"], "why": "Our set-up doesn't run it."}, {"methods": ["OFR2 in VASP"], "why": "Our set-up doesn't run it."}]}